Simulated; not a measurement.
{"formula": "EuF2", "space_group": "Fm-3m", "property": "magnetic order and moments", "units": {}, "notes": ["A real order can be non-collinear, or repeat over a longer distance than any of the few arrangements that are calculated.", "A calculated order is given here only by its sort, so an antiferromagnetic one may have another pattern than the measured one.", "The measured volume is a single paper's, mostly at room temperature, and other papers' can differ from it by 1 or 2%.", "The starting structure is a measured one from the Crystallography Open Database, with 3 atoms in the primitive cell.", "Each ground state has the lowest of a few collinear magnetic orders, which needn't be the real crystal's.", "A method without structure_from relaxed the crystal itself. Its time sums all of its runs on this crystal, with any search of magnetic orders. A method with structure_from starts from that ground state, whose runs its time leaves out, and so does one with relaxed_again_from, which then relaxes the crystal by its own method. Runs on elements and free atoms, which many crystals share, are mostly left out too. Machines differ, so like runs' times can differ severalfold. K-points are counted before symmetry."], "notes_on_several_methods": [{"methods": ["LDA, among collinear orders", "AM05, among collinear orders", "BLYP, among collinear orders", "PBE, among collinear orders", "PBEsol, among collinear orders", "revPBE, among collinear orders", "RPBE, among collinear orders", "optB86b-vdW, among collinear orders", "optB88-vdW, among collinear orders", "PBE+D3, among collinear orders", "rev-vdW-DF2, among collinear orders", "revPBE+D3, among collinear orders", "rVV10, among collinear orders", "vdW-DF-cx, among collinear orders", "vdW-DF2, among collinear orders", "vdW-DF3-opt2, among collinear orders", "LAK, among collinear orders", "r²SCAN+D3, among collinear orders", "r²SCAN+D4, among collinear orders", "r²SCAN+rVV10, among collinear orders", "r²SCAN, among collinear orders"], "note": "The ground state's runs didn't search the filling of the open d or f shell, so a state of lower energy, perhaps with a gap, may have been missed."}], "measured": [{"quantity": "magnetic order", "value": "antiferromagnetic", "conditions": "by Mössbauer spectroscopy, at low temperature", "source": "quoted by Straus et al., arXiv:2207.14330, 2022"}], "calculated": {"the local density approximation": [{"method": "LDA, among collinear orders", "program": "our DFT code", "qualified_as": {"magnetic order": "undecided"}, "values": {"magnetic order": "ferromagnetic"}, "volume_above_measured_percent": -6.9, "vCPU_hours": 1.1, "longest_run": "Our DFT code, LDA single point (12 atoms, 1,728 k-points, spin-polarised): 2.6 min on 16 vCPUs (Intel Xeon)"}], "GGAs": [{"method": "AM05, among collinear orders", "program": "VASP 6.6.1", "values": {"magnetic order": "ferromagnetic"}, "volume_above_measured_percent": -0.1}, {"method": "BLYP, among collinear orders", "program": "our DFT code", "qualified_as": {"magnetic order": "undecided"}, "values": {"magnetic order": "ferromagnetic"}, "volume_above_measured_percent": 7.5, "vCPU_hours": 0.13, "longest_run": "Our DFT code, BLYP single point (6 atoms, 2,048 k-points, spin-polarised): 19 s on 4 vCPUs (Intel Xeon)"}, {"method": "PBE, among collinear orders", "program": "our DFT code", "qualified_as": {"magnetic order": "undecided"}, "values": {"magnetic order": "ferromagnetic"}, "volume_above_measured_percent": 4.3, "vCPU_hours": 0.27, "longest_run": "Our DFT code, PBE relaxation (3 atoms, 16×16×16 k-mesh, spin-polarised, 3 steps): 23 s on 4 vCPUs (AMD EPYC)"}, {"method": "PBEsol, among collinear orders", "program": "our DFT code", "values": {"magnetic order": "ferromagnetic"}, "volume_above_measured_percent": -1.8, "vCPU_hours": 0.3, "longest_run": "Our DFT code, PBEsol single point (6 atoms, 2,048 k-points, spin-polarised): 40 s on 4 vCPUs (Intel Xeon)"}, {"method": "revPBE, among collinear orders", "program": "our DFT code", "qualified_as": {"magnetic order": "undecided"}, "values": {"magnetic order": "ferromagnetic"}, "volume_above_measured_percent": 9.1, "vCPU_hours": 0.42, "longest_run": "Our DFT code, revPBE single point (12 atoms, 1,024 k-points, spin-polarised): 68 s on 16 vCPUs (Intel Xeon)"}, {"method": "RPBE, among collinear orders", "program": "our DFT code", "qualified_as": {"magnetic order": "undecided"}, "values": {"magnetic order": "ferromagnetic"}, "volume_above_measured_percent": 10.7, "vCPU_hours": 0.35, "longest_run": "Our DFT code, RPBE single point (12 atoms, 1,024 k-points, spin-polarised): 52 s on 16 vCPUs (Intel Xeon)"}], "GGAs with dispersion forces": [{"method": "BEEF-vdW, among collinear orders", "program": "VASP 6.6.1", "qualified_as": {"magnetic order": "undecided"}, "values": {"magnetic order": "ferromagnetic"}, "volume_above_measured_percent": 8.5}, {"method": "optB86b-vdW, among collinear orders", "program": "VASP 6.6.1", "values": {"magnetic order": "ferromagnetic"}, "volume_above_measured_percent": 0.6}, {"method": "optB88-vdW, among collinear orders", "program": "VASP 6.6.1", "qualified_as": {"magnetic order": "undecided"}, "values": {"magnetic order": "ferromagnetic"}, "volume_above_measured_percent": 1.5}, {"method": "PBE+D3, among collinear orders", "program": "our DFT code", "qualified_as": {"magnetic order": "undecided"}, "values": {"magnetic order": "ferromagnetic"}, "volume_above_measured_percent": 2.1, "vCPU_hours": 0.26, "longest_run": "Our DFT code, PBE+D3 single point (6 atoms, 2,048 k-points, spin-polarised): 27 s on 4 vCPUs (AMD EPYC)"}, {"method": "rev-vdW-DF2, among collinear orders", "program": "VASP 6.6.1", "qualified_as": {"magnetic order": "undecided"}, "values": {"magnetic order": "ferromagnetic"}, "volume_above_measured_percent": 1.1}, {"method": "revPBE+D3, among collinear orders", "program": "our DFT code", "qualified_as": {"magnetic order": "undecided"}, "values": {"magnetic order": "ferromagnetic"}, "volume_above_measured_percent": 4.6, "vCPU_hours": 0.32, "longest_run": "Our DFT code, revPBE+D3 single point (12 atoms, 1,024 k-points, spin-polarised): 43 s on 16 vCPUs (Intel Xeon)"}, {"method": "rVV10, among collinear orders", "program": "VASP 6.6.1", "qualified_as": {"magnetic order": "undecided"}, "values": {"magnetic order": "ferromagnetic"}, "volume_above_measured_percent": 1.9}, {"method": "vdW-DF-cx, among collinear orders", "program": "VASP 6.6.1", "values": {"magnetic order": "ferromagnetic"}, "volume_above_measured_percent": -0.3}, {"method": "vdW-DF2, among collinear orders", "program": "VASP 6.6.1", "qualified_as": {"magnetic order": "undecided"}, "values": {"magnetic order": "ferromagnetic"}, "volume_above_measured_percent": 8.1}, {"method": "vdW-DF3-opt2, among collinear orders", "program": "VASP 6.6.1", "qualified_as": {"magnetic order": "undecided"}, "values": {"magnetic order": "ferromagnetic"}, "volume_above_measured_percent": 0.2}], "meta-GGAs": [{"method": "LAK, among collinear orders", "program": "VASP 6.6.1", "qualified_as": {"magnetic order": "undecided"}, "values": {"magnetic order": "ferromagnetic"}, "volume_above_measured_percent": 2.0}, {"method": "r²SCAN+D3, among collinear orders", "program": "our DFT code", "qualified_as": {"magnetic order": "undecided"}, "values": {"magnetic order": "ferromagnetic"}, "volume_above_measured_percent": -0.4, "vCPU_hours": 0.48, "longest_run": "Our DFT code, r²SCAN+D3 single point (12 atoms, 1,024 k-points, spin-polarised): 47 s on 16 vCPUs (Intel Xeon)"}, {"method": "r²SCAN+D4, among collinear orders", "program": "our DFT code", "qualified_as": {"magnetic order": "undecided"}, "values": {"magnetic order": "ferromagnetic"}, "volume_above_measured_percent": -0.1, "vCPU_hours": 0.73, "longest_run": "Our DFT code, r²SCAN+D4 single point (12 atoms, 1,024 k-points, spin-polarised): 83 s on 16 vCPUs (Intel Xeon)"}, {"method": "r²SCAN+rVV10, among collinear orders", "program": "our DFT code", "qualified_as": {"magnetic order": "undecided"}, "values": {"magnetic order": "ferromagnetic"}, "volume_above_measured_percent": -1.1, "vCPU_hours": 0.84, "longest_run": "Our DFT code, r²SCAN+rVV10 single point (12 atoms, 1,024 k-points, spin-polarised): 62 s on 16 vCPUs (Intel Xeon)"}, {"method": "r²SCAN, among collinear orders", "program": "our DFT code", "qualified_as": {"magnetic order": "undecided"}, "values": {"magnetic order": "ferromagnetic"}, "volume_above_measured_percent": 0.6, "vCPU_hours": 0.38, "longest_run": "Our DFT code, r²SCAN single point (12 atoms, 1,024 k-points, spin-polarised): 42 s on 16 vCPUs (Intel Xeon)"}, {"method": "r²SCAN, among collinear orders", "program": "VASP 6.6.1", "qualified_as": {"magnetic order": "undecided"}, "values": {"magnetic order": "ferromagnetic"}, "volume_above_measured_percent": 0.4}], "hybrid functionals": [{"method": "B3LYP, among a few collinear orders from r²SCAN's search", "program": "our DFT code", "qualified_as": {"magnetic order": "undecided"}, "values": {"magnetic order": "antiferromagnetic"}, "volume_above_measured_percent": 5.4, "vCPU_hours": 6.9, "longest_run": "Our DFT code, B3LYP relaxation (6 atoms, 256 k-points, spin-polarised, 5 steps): 8.8 min on 16 vCPUs (Intel Xeon)"}, {"method": "HSE06+D3, among a few collinear orders from r²SCAN's search", "program": "our DFT code", "qualified_as": {"magnetic order": "undecided"}, "values": {"magnetic order": "antiferromagnetic"}, "volume_above_measured_percent": 0.3, "vCPU_hours": 6.0, "longest_run": "Our DFT code, HSE06+D3 relaxation (6 atoms, 256 k-points, spin-polarised, 4 steps): 3.5 min on 16 vCPUs (Intel Xeon)"}, {"method": "HSE06, among a few collinear orders from r²SCAN's search", "program": "our DFT code", "qualified_as": {"magnetic order": "undecided"}, "values": {"magnetic order": "antiferromagnetic"}, "volume_above_measured_percent": 3.3, "vCPU_hours": 9.0, "longest_run": "Our DFT code, HSE06 relaxation (6 atoms, 256 k-points, spin-polarised, 4 steps): 8.3 min on 16 vCPUs (Intel Xeon)"}, {"method": "HSEsol, among a few collinear orders from r²SCAN's search", "program": "our DFT code", "qualified_as": {"magnetic order": "undecided"}, "values": {"magnetic order": "antiferromagnetic"}, "volume_above_measured_percent": -1.0, "vCPU_hours": 8.3, "longest_run": "Our DFT code, HSEsol relaxation (6 atoms, 256 k-points, spin-polarised, 4 steps): 9.1 min on 16 vCPUs (Intel Xeon)"}, {"method": "PBE0, among a few collinear orders from r²SCAN's search", "program": "our DFT code", "qualified_as": {"magnetic order": "undecided"}, "values": {"magnetic order": "antiferromagnetic"}, "volume_above_measured_percent": 3.1, "vCPU_hours": 8.3, "longest_run": "Our DFT code, PBE0 relaxation (6 atoms, 256 k-points, spin-polarised, 4 steps): 8.7 min on 16 vCPUs (Intel Xeon)"}, {"method": "r²SCAN0, among a few collinear orders from r²SCAN's search", "program": "our DFT code", "qualified_as": {"magnetic order": "undecided"}, "values": {"magnetic order": "ferromagnetic"}, "volume_above_measured_percent": 0.9, "vCPU_hours": 9.3, "longest_run": "Our DFT code, r²SCAN0 relaxation (3 atoms, 8×8×8 k-mesh, spin-polarised, 3 steps): 7.7 min on 16 vCPUs (Intel Xeon)"}, {"method": "r²SCANh, among a few collinear orders from r²SCAN's search", "program": "our DFT code", "qualified_as": {"magnetic order": "undecided"}, "values": {"magnetic order": "ferromagnetic"}, "volume_above_measured_percent": 0.9, "vCPU_hours": 4.5, "longest_run": "Our DFT code, r²SCANh relaxation (6 atoms, 256 k-points, spin-polarised, 3 steps): 3.1 min on 16 vCPUs (Intel Xeon)"}]}, "without_a_value": [{"methods": ["SCAN in VASP"], "why": "Our set-up doesn't run it."}, {"methods": ["revTPSS in VASP"], "why": "Our set-up doesn't run it."}, {"methods": ["MS2 in VASP"], "why": "Our set-up doesn't run it."}, {"methods": ["r²SCAN-L in VASP"], "why": "Our set-up doesn't run it."}, {"methods": ["OFR2 in VASP"], "why": "Our set-up doesn't run it."}]}